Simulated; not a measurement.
{"formula": "KHF2", "space_group": "I4/mcm", "property": "cell", "units": {"volume": "Å³ per atom", "a": "Å", "c": "Å"}, "notes": ["The measured volume is a single paper's, mostly at room temperature, and other papers' can differ from it by 1 or 2%.", "A calculated cell leaves out zero-point and thermal expansion, unless its method names them.", "The starting structure is a measured one from the Crystallography Open Database, with 8 atoms in the primitive cell.", "A method without structure_from relaxed the crystal itself. Its time sums all of its runs on this crystal, with any search of magnetic orders. A method with structure_from starts from that ground state, whose runs its time leaves out, and so does one with relaxed_again_from, which then relaxes the crystal by its own method. Runs on elements and free atoms, which many crystals share, are mostly left out too. Machines differ, so like runs' times can differ severalfold. K-points are counted before symmetry."], "measured": [{"quantity": "volume", "value": 13.68, "conditions": "at an unlisted temperature", "source": "Peterson and Levy, The Journal of Chemical Physics, 1952; COD 1009029"}, {"quantity": "a", "value": 5.67, "conditions": "at an unlisted temperature", "source": "Peterson and Levy, The Journal of Chemical Physics, 1952; COD 1009029"}, {"quantity": "c", "value": 6.81, "conditions": "at an unlisted temperature", "source": "Peterson and Levy, The Journal of Chemical Physics, 1952; COD 1009029"}], "calculated": {"learned potentials": [{"method": "MACE-MPA-0 (a learned potential that was trained on PBE), at its own relaxed structure and not DFT's", "program": "UPET 0.3.1; MACE 0.3.16; ASE 3.30", "calculation": "a look by learned potentials", "values": {"volume": 14.44}, "minus_measured": {"volume": 0.76}, "vCPU_hours": 0.68, "longest_run": "The learned potentials MACE-MPA-0, PET-MAD, PET-OMat and PET-OMATPES, relaxation in each (56 atoms): 2.3 min on 4 vCPUs (AMD EPYC)", "time_is_shared_with": ["PET-MAD", "PET-OMATPES", "PET-OMat"]}, {"method": "PET-MAD (a learned potential that was trained on r²SCAN), at its own relaxed structure and not DFT's", "program": "UPET 0.3.1; MACE 0.3.16; ASE 3.30", "calculation": "a look by learned potentials", "values": {"volume": 13.26}, "minus_measured": {"volume": -0.42}, "vCPU_hours": 0.68, "longest_run": "The learned potentials MACE-MPA-0, PET-MAD, PET-OMat and PET-OMATPES, relaxation in each (56 atoms): 2.3 min on 4 vCPUs (AMD EPYC)", "time_is_shared_with": ["PET-OMATPES", "PET-OMat", "MACE-MPA-0"]}, {"method": "PET-OMat (a learned potential that was trained on PBE), at its own relaxed structure and not DFT's", "program": "UPET 0.3.1; MACE 0.3.16; ASE 3.30", "calculation": "a look by learned potentials", "values": {"volume": 14.22}, "minus_measured": {"volume": 0.54}, "vCPU_hours": 0.68, "longest_run": "The learned potentials MACE-MPA-0, PET-MAD, PET-OMat and PET-OMATPES, relaxation in each (56 atoms): 2.3 min on 4 vCPUs (AMD EPYC)", "time_is_shared_with": ["PET-MAD", "PET-OMATPES", "MACE-MPA-0"]}, {"method": "PET-OMATPES (a learned potential that was trained on r²SCAN), at its own relaxed structure and not DFT's", "program": "UPET 0.3.1; MACE 0.3.16; ASE 3.30", "calculation": "a look by learned potentials", "values": {"volume": 13.18}, "minus_measured": {"volume": -0.5}, "vCPU_hours": 0.68, "longest_run": "The learned potentials MACE-MPA-0, PET-MAD, PET-OMat and PET-OMATPES, relaxation in each (56 atoms): 2.3 min on 4 vCPUs (AMD EPYC)", "time_is_shared_with": ["PET-MAD", "PET-OMat", "MACE-MPA-0"]}], "the local density approximation": [{"method": "LDA", "program": "our DFT code", "values": {"volume": 12.14, "a": 5.461, "c": 6.513}, "minus_measured": {"volume": -1.54, "a": -0.209, "c": -0.297}, "volume_above_measured_percent": -11.3, "vCPU_hours": 0.012, "longest_run": "Our DFT code, LDA relaxation (8 atoms, 5×5×5 k-mesh, 5 steps): 4 s on 4 vCPUs (AMD EPYC)"}], "GGAs": [{"method": "AM05", "program": "VASP 6.6.1", "values": {"volume": 14.03, "a": 5.71, "c": 6.883}, "minus_measured": {"volume": 0.35, "a": 0.04, "c": 0.073}, "volume_above_measured_percent": 2.5}, {"method": "BLYP", "program": "our DFT code", "values": {"volume": 14.64, "a": 5.79, "c": 6.985}, "minus_measured": {"volume": 0.96, "a": 0.12, "c": 0.175}, "volume_above_measured_percent": 7.0, "vCPU_hours": 0.024, "longest_run": "Our DFT code, BLYP single point (8 atoms, 5×5×5 k-mesh, spin-polarised): 11 s on 4 vCPUs (AMD EPYC)"}, {"method": "PBE", "program": "VASP 6.6.1", "values": {"volume": 14.3, "a": 5.749, "c": 6.925}, "minus_measured": {"volume": 0.62, "a": 0.079, "c": 0.115}, "volume_above_measured_percent": 4.5}, {"method": "PBE", "program": "our DFT code", "values": {"volume": 14.32, "a": 5.75, "c": 6.928}, "minus_measured": {"volume": 0.64, "a": 0.08, "c": 0.118}, "volume_above_measured_percent": 4.6, "vCPU_hours": 0.013, "longest_run": "Our DFT code, PBE relaxation (8 atoms, 5×5×5 k-mesh, 5 steps): 4 s on 4 vCPUs (AMD EPYC)"}, {"method": "PBEsol", "program": "our DFT code", "values": {"volume": 13.37, "a": 5.626, "c": 6.761}, "minus_measured": {"volume": -0.31, "a": -0.044, "c": -0.049}, "volume_above_measured_percent": -2.3, "vCPU_hours": 0.016, "longest_run": "Our DFT code, PBEsol relaxation (8 atoms, 5×5×5 k-mesh, 4 steps): 4 s on 4 vCPUs (AMD EPYC)"}, {"method": "PBEsol", "program": "VASP 6.6.1", "values": {"volume": 13.37, "a": 5.626, "c": 6.757}, "minus_measured": {"volume": -0.31, "a": -0.044, "c": -0.053}, "volume_above_measured_percent": -2.3}, {"method": "revPBE", "program": "our DFT code", "values": {"volume": 15.65, "a": 5.913, "c": 7.16}, "minus_measured": {"volume": 1.97, "a": 0.243, "c": 0.35}, "volume_above_measured_percent": 14.4, "vCPU_hours": 0.018, "longest_run": "Our DFT code, revPBE relaxation (8 atoms, 5×5×5 k-mesh, 7 steps): 5 s on 4 vCPUs (AMD EPYC)"}, {"method": "RPBE", "program": "our DFT code", "values": {"volume": 15.86, "a": 5.941, "c": 7.19}, "minus_measured": {"volume": 2.18, "a": 0.271, "c": 0.38}, "volume_above_measured_percent": 15.9, "vCPU_hours": 0.019, "longest_run": "Our DFT code, RPBE relaxation (8 atoms, 5×5×5 k-mesh, 7 steps): 5 s on 4 vCPUs (AMD EPYC)"}], "GGAs with dispersion forces": [{"method": "BEEF-vdW", "program": "VASP 6.6.1", "values": {"volume": 14.89, "a": 5.837, "c": 6.991}, "minus_measured": {"volume": 1.21, "a": 0.167, "c": 0.181}, "volume_above_measured_percent": 8.8}, {"method": "optB86b-vdW", "program": "VASP 6.6.1", "values": {"volume": 13.42, "a": 5.647, "c": 6.733}, "minus_measured": {"volume": -0.26, "a": -0.023, "c": -0.077}, "volume_above_measured_percent": -1.9}, {"method": "optB88-vdW", "program": "VASP 6.6.1", "values": {"volume": 13.33, "a": 5.637, "c": 6.712}, "minus_measured": {"volume": -0.35, "a": -0.033, "c": -0.098}, "volume_above_measured_percent": -2.6}, {"method": "PBE+D3", "program": "our DFT code", "values": {"volume": 13.73, "a": 5.679, "c": 6.814}, "minus_measured": {"volume": 0.05, "a": 0.009, "c": 0.004}, "volume_above_measured_percent": 0.4, "vCPU_hours": 0.016, "longest_run": "Our DFT code, PBE+D3 relaxation (8 atoms, 5×5×5 k-mesh, 4 steps): 6 s on 4 vCPUs (AMD EPYC)"}, {"method": "rev-vdW-DF2", "program": "VASP 6.6.1", "values": {"volume": 13.5, "a": 5.656, "c": 6.754}, "minus_measured": {"volume": -0.18, "a": -0.014, "c": -0.056}, "volume_above_measured_percent": -1.3}, {"method": "revPBE+D3", "program": "our DFT code", "values": {"volume": 14.33, "a": 5.752, "c": 6.931}, "minus_measured": {"volume": 0.65, "a": 0.082, "c": 0.121}, "volume_above_measured_percent": 4.7, "vCPU_hours": 0.016, "longest_run": "Our DFT code, revPBE+D3 relaxation (8 atoms, 5×5×5 k-mesh, 5 steps): 5 s on 4 vCPUs (AMD EPYC)"}, {"method": "rVV10", "program": "VASP 6.6.1", "values": {"volume": 13.3, "a": 5.629, "c": 6.716}, "minus_measured": {"volume": -0.38, "a": -0.041, "c": -0.094}, "volume_above_measured_percent": -2.8}, {"method": "vdW-DF-cx", "program": "VASP 6.6.1", "values": {"volume": 13.76, "a": 5.688, "c": 6.805}, "minus_measured": {"volume": 0.08, "a": 0.018, "c": -0.005}, "volume_above_measured_percent": 0.6}, {"method": "vdW-DF2", "program": "VASP 6.6.1", "values": {"volume": 13.93, "a": 5.717, "c": 6.817}, "minus_measured": {"volume": 0.25, "a": 0.047, "c": 0.007}, "volume_above_measured_percent": 1.8}, {"method": "vdW-DF3-opt2", "program": "VASP 6.6.1", "values": {"volume": 13.27, "a": 5.626, "c": 6.707}, "minus_measured": {"volume": -0.41, "a": -0.044, "c": -0.103}, "volume_above_measured_percent": -3.0}], "meta-GGAs": [{"method": "LAK", "program": "VASP 6.6.1", "values": {"volume": 12.78, "a": 5.552, "c": 6.633}, "minus_measured": {"volume": -0.9, "a": -0.118, "c": -0.177}, "volume_above_measured_percent": -6.6}, {"method": "MS2", "program": "VASP 6.6.1", "values": {"volume": 13.46, "a": 5.635, "c": 6.782}, "minus_measured": {"volume": -0.22, "a": -0.035, "c": -0.028}, "volume_above_measured_percent": -1.6}, {"method": "revTPSS", "program": "VASP 6.6.1", "values": {"volume": 14.11, "a": 5.723, "c": 6.895}, "minus_measured": {"volume": 0.43, "a": 0.053, "c": 0.085}, "volume_above_measured_percent": 3.1}, {"method": "r²SCAN", "program": "our DFT code", "values": {"volume": 13.26, "a": 5.613, "c": 6.732}, "minus_measured": {"volume": -0.42, "a": -0.057, "c": -0.078}, "volume_above_measured_percent": -3.1, "vCPU_hours": 0.02, "longest_run": "Our DFT code, r²SCAN single point (8 atoms, 5×5×5 k-mesh, spin-polarised): 6 s on 4 vCPUs (AMD EPYC)"}, {"method": "r²SCAN", "program": "VASP 6.6.1", "values": {"volume": 13.19, "a": 5.607, "c": 6.711}, "minus_measured": {"volume": -0.49, "a": -0.063, "c": -0.099}, "volume_above_measured_percent": -3.6}, {"method": "r²SCAN", "program": "ABINIT 10.8.3", "values": {"volume": 13.33, "a": 5.623, "c": 6.746}, "minus_measured": {"volume": -0.35, "a": -0.047, "c": -0.064}, "volume_above_measured_percent": -2.6}, {"method": "r²SCAN+D3", "program": "our DFT code", "values": {"volume": 13.02, "a": 5.585, "c": 6.676}, "minus_measured": {"volume": -0.66, "a": -0.085, "c": -0.134}, "volume_above_measured_percent": -4.9, "vCPU_hours": 0.019, "longest_run": "Our DFT code, r²SCAN+D3 single point (8 atoms, 5×5×5 k-mesh, spin-polarised): 5 s on 4 vCPUs (AMD EPYC)"}, {"method": "r²SCAN+D4", "program": "our DFT code", "values": {"volume": 13.13, "a": 5.598, "c": 6.704}, "minus_measured": {"volume": -0.55, "a": -0.072, "c": -0.106}, "volume_above_measured_percent": -4.0, "vCPU_hours": 0.02, "longest_run": "Our DFT code, r²SCAN+D4 single point (8 atoms, 5×5×5 k-mesh, spin-polarised): 7 s on 4 vCPUs (AMD EPYC)"}, {"method": "r²SCAN+rVV10", "program": "our DFT code", "values": {"volume": 12.92, "a": 5.574, "c": 6.654}, "minus_measured": {"volume": -0.76, "a": -0.096, "c": -0.156}, "volume_above_measured_percent": -5.6, "vCPU_hours": 0.033, "longest_run": "Our DFT code, r²SCAN+rVV10 single point (8 atoms, 5×5×5 k-mesh, spin-polarised): 11 s on 4 vCPUs (AMD EPYC)"}, {"method": "SCAN", "program": "VASP 6.6.1", "values": {"volume": 13.0, "a": 5.58, "c": 6.681}, "minus_measured": {"volume": -0.68, "a": -0.09, "c": -0.129}, "volume_above_measured_percent": -5.0}], "hybrid functionals": [{"method": "B3LYP", "program": "our DFT code", "values": {"volume": 14.04, "a": 5.714, "c": 6.883}, "minus_measured": {"volume": 0.36, "a": 0.044, "c": 0.073}, "volume_above_measured_percent": 2.6, "vCPU_hours": 0.16, "longest_run": "Our DFT code, B3LYP single point with band energies (8 atoms, 75 k-points, bands at 3 k-points): 11 s on 16 vCPUs (AMD EPYC)"}, {"method": "HSE06", "program": "our DFT code", "values": {"volume": 13.86, "a": 5.69, "c": 6.852}, "minus_measured": {"volume": 0.18, "a": 0.02, "c": 0.042}, "volume_above_measured_percent": 1.3, "vCPU_hours": 0.13, "longest_run": "Our DFT code, HSE06 relaxation (8 atoms, 3×3×3 k-mesh, 4 steps): 10 s on 16 vCPUs (AMD EPYC)"}, {"method": "HSE06", "program": "VASP 6.6.1", "values": {"volume": 13.81, "a": 5.684, "c": 6.84}, "minus_measured": {"volume": 0.13, "a": 0.014, "c": 0.03}, "volume_above_measured_percent": 0.9}, {"method": "HSE06+D3", "program": "our DFT code", "values": {"volume": 13.19, "a": 5.609, "c": 6.707}, "minus_measured": {"volume": -0.49, "a": -0.061, "c": -0.103}, "volume_above_measured_percent": -3.6, "vCPU_hours": 0.24, "longest_run": "Our DFT code, HSE06+D3 relaxation (8 atoms, 3×3×3 k-mesh, 4 steps): 27 s on 16 vCPUs (AMD EPYC)"}, {"method": "HSEsol", "program": "our DFT code", "values": {"volume": 13.15, "a": 5.595, "c": 6.719}, "minus_measured": {"volume": -0.53, "a": -0.075, "c": -0.091}, "volume_above_measured_percent": -3.9, "vCPU_hours": 0.15, "longest_run": "Our DFT code, HSEsol relaxation (8 atoms, 3×3×3 k-mesh, 4 steps): 15 s on 16 vCPUs (AMD EPYC)"}, {"method": "PBE0", "program": "our DFT code", "values": {"volume": 13.85, "a": 5.688, "c": 6.847}, "minus_measured": {"volume": 0.17, "a": 0.018, "c": 0.037}, "volume_above_measured_percent": 1.2, "vCPU_hours": 0.25, "longest_run": "Our DFT code, PBE0 relaxation (8 atoms, 3×3×3 k-mesh, 4 steps): 33 s on 16 vCPUs (AMD EPYC)"}, {"method": "r²SCAN0", "program": "our DFT code", "values": {"volume": 13.1, "a": 5.592, "c": 6.704}, "minus_measured": {"volume": -0.58, "a": -0.078, "c": -0.106}, "volume_above_measured_percent": -4.2, "vCPU_hours": 0.11, "longest_run": "Our DFT code, r²SCAN0 relaxation (8 atoms, 3×3×3 k-mesh, 4 steps): 11 s on 16 vCPUs (AMD EPYC)"}, {"method": "r²SCANh", "program": "our DFT code", "values": {"volume": 13.19, "a": 5.605, "c": 6.72}, "minus_measured": {"volume": -0.49, "a": -0.065, "c": -0.09}, "volume_above_measured_percent": -3.6, "vCPU_hours": 0.14, "longest_run": "Our DFT code, r²SCANh relaxation (8 atoms, 3×3×3 k-mesh, 4 steps): 11 s on 16 vCPUs (AMD EPYC)"}]}, "without_a_value": [{"methods": ["r²SCAN-L in VASP"], "why": "Our set-up doesn't run it."}, {"methods": ["OFR2 in VASP"], "why": "Our set-up doesn't run it."}]}